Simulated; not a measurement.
{"formula": "Co2MnSi", "space_group": "Fm-3m", "property": "magnetic order and moments", "units": {"net spin moment": "μB per formula unit"}, "notes": ["A real order can be non-collinear, or repeat over a longer distance than any of the few arrangements that are calculated.", "A measured moment includes the orbital part, which a calculation without spin–orbit coupling leaves out.", "A ground state's magnetic order is among collinear orders.", "A ground state's net spin moment is of the spins alone.", "A hybrid's magnetic order is among a few collinear orders from r²SCAN's search.", "The starting structure is a calculated one from the Materials Project, with 4 atoms in the primitive cell.", "Each ground state has the lowest of a few collinear magnetic orders, which needn't be the real crystal's.", "A method without structure_from relaxed the crystal itself. Its time sums all of its runs on this crystal, with any search of magnetic orders. A method with structure_from starts from that ground state, whose runs its time leaves out, and so does one with relaxed_again_from, which then relaxes the crystal by its own method. Runs on elements and free atoms, which many crystals share, are mostly left out too. Machines differ, so like runs' times can differ severalfold. K-points are counted before symmetry."], "measured": [{"quantity": "magnetic order", "value": "ferromagnetic", "conditions": "at 4 K, by neutron diffraction, on a powder", "source": "Ahmed et al., arXiv:1808.05743, 2018"}, {"quantity": "net moment", "value": 4.97, "conditions": "at 5 K, by SQUID magnetometry, on a polycrystal", "source": "Balke et al., arXiv:cond-mat/0606108, 2006"}], "calculated": {"the local density approximation": [{"method": "LDA", "program": "our DFT code", "values": {"magnetic order": "ferromagnetic", "net spin moment": 5.0}, "minus_measured": {"net spin moment": 0.03}, "vCPU_hours": 0.36, "longest_run": "Our DFT code, LDA single point (8 atoms, 512 k-points, spin-polarised, light settings): 52 s on 4 vCPUs (Intel Xeon)"}], "GGAs": [{"method": "AM05", "program": "VASP 6.6.1", "values": {"magnetic order": "ferromagnetic", "net spin moment": 5.0}, "minus_measured": {"net spin moment": 0.03}}, {"method": "BLYP", "program": "our DFT code", "values": {"magnetic order": "ferromagnetic", "net spin moment": 5.0}, "minus_measured": {"net spin moment": 0.03}, "vCPU_hours": 0.78, "longest_run": "Our DFT code, BLYP relaxation (8 atoms, 392 k-points, spin-polarised, 9 steps): 80 s on 4 vCPUs (Intel Xeon)"}, {"method": "PBE", "program": "VASP 6.6.1", "values": {"magnetic order": "ferromagnetic", "net spin moment": 5.0}, "minus_measured": {"net spin moment": 0.03}}, {"method": "PBE", "program": "our DFT code", "values": {"magnetic order": "ferromagnetic", "net spin moment": 5.0}, "minus_measured": {"net spin moment": 0.03}, "vCPU_hours": 0.72, "longest_run": "Our DFT code, PBE relaxation (8 atoms, 400 k-points, spin-polarised, 13 steps): 1.8 min on 4 vCPUs (Intel Xeon)"}, {"method": "PBEsol", "program": "our DFT code", "values": {"magnetic order": "ferromagnetic", "net spin moment": 5.0}, "minus_measured": {"net spin moment": 0.03}, "vCPU_hours": 0.45, "longest_run": "Our DFT code, PBEsol relaxation (8 atoms, 490 k-points, spin-polarised, 10 steps): 87 s on 4 vCPUs (Intel Xeon)"}, {"method": "PBEsol", "program": "VASP 6.6.1", "values": {"magnetic order": "ferromagnetic", "net spin moment": 5.0}, "minus_measured": {"net spin moment": 0.03}}, {"method": "revPBE", "program": "our DFT code", "values": {"magnetic order": "ferromagnetic", "net spin moment": 5.0}, "minus_measured": {"net spin moment": 0.03}, "vCPU_hours": 0.74, "longest_run": "Our DFT code, revPBE relaxation (4 atoms, 17×17×17 k-mesh, spin-polarised, 5 steps): 57 s on 4 vCPUs (Intel Xeon)"}, {"method": "RPBE", "program": "our DFT code", "values": {"magnetic order": "ferromagnetic", "net spin moment": 5.0}, "minus_measured": {"net spin moment": 0.03}, "vCPU_hours": 0.76, "longest_run": "Our DFT code, RPBE relaxation (8 atoms, 392 k-points, spin-polarised, 12 steps): 1.7 min on 4 vCPUs (Intel Xeon)"}], "GGAs with dispersion forces": [{"method": "BEEF-vdW", "program": "VASP 6.6.1", "values": {"magnetic order": "ferromagnetic", "net spin moment": 5.0}, "minus_measured": {"net spin moment": 0.03}}, {"method": "optB86b-vdW", "program": "VASP 6.6.1", "values": {"magnetic order": "ferromagnetic", "net spin moment": 5.0}, "minus_measured": {"net spin moment": 0.03}}, {"method": "optB88-vdW", "program": "VASP 6.6.1", "values": {"magnetic order": "ferromagnetic", "net spin moment": 5.0}, "minus_measured": {"net spin moment": 0.03}}, {"method": "PBE+D3", "program": "our DFT code", "values": {"magnetic order": "ferromagnetic", "net spin moment": 5.0}, "minus_measured": {"net spin moment": 0.03}, "vCPU_hours": 0.44, "longest_run": "Our DFT code, PBE+D3 relaxation (8 atoms, 490 k-points, spin-polarised, 9 steps): 66 s on 4 vCPUs (Intel Xeon)"}, {"method": "rev-vdW-DF2", "program": "VASP 6.6.1", "values": {"magnetic order": "ferromagnetic", "net spin moment": 5.0}, "minus_measured": {"net spin moment": 0.03}}, {"method": "revPBE+D3", "program": "our DFT code", "values": {"magnetic order": "ferromagnetic", "net spin moment": 5.0}, "minus_measured": {"net spin moment": 0.03}, "vCPU_hours": 0.58, "longest_run": "Our DFT code, revPBE+D3 relaxation (8 atoms, 490 k-points, spin-polarised, 8 steps): 59 s on 4 vCPUs (Intel Xeon)"}, {"method": "rVV10", "program": "VASP 6.6.1", "values": {"magnetic order": "ferromagnetic", "net spin moment": 5.0}, "minus_measured": {"net spin moment": 0.03}}, {"method": "vdW-DF-cx", "program": "VASP 6.6.1", "values": {"magnetic order": "ferromagnetic", "net spin moment": 5.0}, "minus_measured": {"net spin moment": 0.03}}, {"method": "vdW-DF2", "program": "VASP 6.6.1", "values": {"magnetic order": "ferromagnetic", "net spin moment": 5.0}, "minus_measured": {"net spin moment": 0.03}}, {"method": "vdW-DF3-opt2", "program": "VASP 6.6.1", "values": {"magnetic order": "ferromagnetic", "net spin moment": 5.0}, "minus_measured": {"net spin moment": 0.03}}], "meta-GGAs": [{"method": "LAK", "program": "VASP 6.6.1", "values": {"magnetic order": "ferromagnetic", "net spin moment": 5.01}, "minus_measured": {"net spin moment": 0.04}}, {"method": "MS2", "program": "VASP 6.6.1", "notes": ["In our tests on magnetic metals, MS2's runs in VASP on one structure settled in states up to 0.17 eV per atom apart."], "values": {"magnetic order": "ferromagnetic", "net spin moment": 5.0}, "minus_measured": {"net spin moment": 0.03}}, {"method": "OFR2", "program": "VASP 6.6.1", "values": {"magnetic order": "ferromagnetic", "net spin moment": 5.0}, "minus_measured": {"net spin moment": 0.03}}, {"method": "revTPSS", "program": "VASP 6.6.1", "values": {"magnetic order": "ferromagnetic", "net spin moment": 5.0}, "minus_measured": {"net spin moment": 0.03}}, {"method": "r²SCAN", "program": "our DFT code", "values": {"magnetic order": "ferromagnetic", "net spin moment": 5.0}, "minus_measured": {"net spin moment": 0.03}, "vCPU_hours": 0.42, "H100_GPU_hours": 0.00085, "longest_run": "Our DFT code, r²SCAN single point (8 atoms, 512 k-points, spin-polarised, light settings): 76 s on 4 vCPUs (AMD EPYC 9R45)"}, {"method": "r²SCAN", "program": "VASP 6.6.1", "values": {"magnetic order": "ferromagnetic", "net spin moment": 5.0}, "minus_measured": {"net spin moment": 0.03}}, {"method": "r²SCAN", "program": "ABINIT 10.8.3", "values": {"magnetic order": "ferromagnetic", "net spin moment": 5.0}, "minus_measured": {"net spin moment": 0.03}}, {"method": "r²SCAN+D3", "program": "our DFT code", "values": {"magnetic order": "ferromagnetic", "net spin moment": 5.0}, "minus_measured": {"net spin moment": 0.03}, "vCPU_hours": 1.1, "longest_run": "Our DFT code, r²SCAN+D3 single point (8 atoms, 512 k-points, spin-polarised, light settings): 6.3 min on 4 vCPUs (Intel Xeon)"}, {"method": "r²SCAN+D4", "program": "our DFT code", "values": {"magnetic order": "ferromagnetic", "net spin moment": 5.0}, "minus_measured": {"net spin moment": 0.03}, "vCPU_hours": 0.57, "longest_run": "Our DFT code, r²SCAN+D4 single point (4 atoms, 9×9×9 k-mesh, spin-polarised, light settings): 71 s on 4 vCPUs (Intel Xeon)"}, {"method": "r²SCAN+rVV10", "program": "our DFT code", "values": {"magnetic order": "ferromagnetic", "net spin moment": 5.0}, "minus_measured": {"net spin moment": 0.03}, "vCPU_hours": 0.61, "longest_run": "Our DFT code, r²SCAN+rVV10 single point (4 atoms, 9×9×9 k-mesh, spin-polarised, light settings): 85 s on 4 vCPUs (Intel Xeon)"}], "hybrid functionals": [{"method": "B3LYP", "program": "our DFT code", "notes": ["In a magnetic alloy or element, B3LYP has several states of the d orbitals, and one of lower symmetry may lie below this one. In our tests in HSE06 one did in four of eight such metals, by 0.04 to 0.21 eV per atom. Opposed spins can themselves lower the symmetry and reach such a state, so the difference between the two orders may be off by as much."], "values": {"magnetic order": "ferromagnetic", "net spin moment": 5.01}, "minus_measured": {"net spin moment": 0.04}, "vCPU_hours": 9.2, "H100_GPU_hours": 0.00085, "longest_run": "Our DFT code, B3LYP relaxation (8 atoms, 256 k-points, spin-polarised, 7 steps): 13 min on 16 vCPUs (AMD EPYC)"}, {"method": "HSE06", "program": "our DFT code", "notes": ["In a magnetic alloy or element, HSE06 has several states of the d orbitals, and one of lower symmetry may lie below this one. In our tests in HSE06 one did in four of eight such metals, by 0.04 to 0.21 eV per atom. Opposed spins can themselves lower the symmetry and reach such a state, so the difference between the two orders may be off by as much."], "values": {"magnetic order": "ferromagnetic", "net spin moment": 5.1}, "minus_measured": {"net spin moment": 0.13}, "vCPU_hours": 5.7, "H100_GPU_hours": 0.00085, "longest_run": "Our DFT code, HSE06 relaxation (8 atoms, 256 k-points, spin-polarised, 7 steps): 10 min on 16 vCPUs (Intel Xeon)"}, {"method": "HSE06+D3", "program": "our DFT code", "notes": ["In a magnetic alloy or element, HSE06+D3 has several states of the d orbitals, and one of lower symmetry may lie below this one. In our tests in HSE06 one did in four of eight such metals, by 0.04 to 0.21 eV per atom. Opposed spins can themselves lower the symmetry and reach such a state, so the difference between the two orders may be off by as much."], "values": {"magnetic order": "ferromagnetic", "net spin moment": 5.02}, "minus_measured": {"net spin moment": 0.05}, "vCPU_hours": 5.5, "longest_run": "Our DFT code, HSE06+D3 relaxation (8 atoms, 256 k-points, spin-polarised, 5 steps): 9.3 min on 16 vCPUs (AMD EPYC)"}, {"method": "HSEsol", "program": "our DFT code", "notes": ["In a magnetic alloy or element, HSEsol has several states of the d orbitals, and one of lower symmetry may lie below this one. In our tests in HSE06 one did in four of eight such metals, by 0.04 to 0.21 eV per atom. Opposed spins can themselves lower the symmetry and reach such a state, so the difference between the two orders may be off by as much."], "values": {"magnetic order": "ferromagnetic", "net spin moment": 5.03}, "minus_measured": {"net spin moment": 0.06}, "vCPU_hours": 5.8, "H100_GPU_hours": 0.00085, "longest_run": "Our DFT code, HSEsol relaxation (8 atoms, 256 k-points, spin-polarised, 6 steps): 13 min on 16 vCPUs (Intel Xeon)"}, {"method": "PBE0", "program": "our DFT code", "notes": ["In a magnetic alloy or element, PBE0 has several states of the d orbitals, and one of lower symmetry may lie below this one. In our tests in HSE06 one did in four of eight such metals, by 0.04 to 0.21 eV per atom. Opposed spins can themselves lower the symmetry and reach such a state, so the difference between the two orders may be off by as much."], "values": {"magnetic order": "ferromagnetic", "net spin moment": 5.01}, "minus_measured": {"net spin moment": 0.04}, "vCPU_hours": 11, "H100_GPU_hours": 0.00085, "longest_run": "Our DFT code, PBE0 relaxation (8 atoms, 256 k-points, spin-polarised, 8 steps): 23 min on 16 vCPUs (AMD EPYC)"}, {"method": "r²SCAN0", "program": "our DFT code", "qualified_as": {"net spin moment": "in its own antiferromagnetic order"}, "notes": ["In a magnetic alloy or element, r²SCAN0 has several states of the d orbitals, and one of lower symmetry may lie below this one. In our tests in HSE06 one did in four of eight such metals, by 0.04 to 0.21 eV per atom. Opposed spins can themselves lower the symmetry and reach such a state, so the difference between the two orders may be off by as much."], "values": {"magnetic order": "antiferromagnetic", "net spin moment": 0.0}, "minus_measured": {"net spin moment": -4.97}, "vCPU_hours": 7.8, "H100_GPU_hours": 0.00085, "longest_run": "Our DFT code, r²SCAN0 relaxation (8 atoms, 256 k-points, spin-polarised, 9 steps): 12 min on 16 vCPUs (AMD EPYC)"}, {"method": "r²SCANh", "program": "our DFT code", "notes": ["In a magnetic alloy or element, r²SCANh has several states of the d orbitals, and one of lower symmetry may lie below this one. In our tests in HSE06 one did in four of eight such metals, by 0.04 to 0.21 eV per atom. Opposed spins can themselves lower the symmetry and reach such a state, so the difference between the two orders may be off by as much."], "values": {"magnetic order": "ferromagnetic", "net spin moment": 5.0}, "minus_measured": {"net spin moment": 0.03}, "vCPU_hours": 3.7, "H100_GPU_hours": 0.00085, "longest_run": "Our DFT code, r²SCANh relaxation (8 atoms, 256 k-points, spin-polarised, 5 steps): 6.3 min on 16 vCPUs (AMD EPYC)"}]}, "without_a_value": [{"methods": ["PBE+U in our DFT code"], "why": "Our set-up doesn't run it: PBE+U's Hubbard U and elements' energies were fitted to oxides, and don't hold in an alloy."}, {"methods": ["SCAN in VASP"], "why": "Our set-up doesn't run it."}, {"methods": ["r²SCAN-L in VASP"], "why": "Our set-up doesn't run it."}]}